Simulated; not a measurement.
{"formula": "Ni31Si12", "space_group": "P321", "property": "cell", "units": {"volume": "Å³ per atom", "a": "Å", "c": "Å"}, "notes": ["The measured volume is a single paper's, mostly at room temperature, and other papers' can differ from it by 1 or 2%.", "A calculated cell leaves out zero-point and thermal expansion, unless its method names them.", "The starting structure is a measured one from the Crystallography Open Database, with 43 atoms in the primitive cell.", "Each ground state has the lowest of a few collinear magnetic orders, which needn't be the real crystal's.", "A method without structure_from relaxed the crystal itself. Its time sums all of its runs on this crystal, with any search of magnetic orders. A method with structure_from starts from that ground state, whose runs its time leaves out, and so does one with relaxed_again_from, which then relaxes the crystal by its own method. Runs on elements and free atoms, which many crystals share, are mostly left out too. Machines differ, so like runs' times can differ severalfold. K-points are counted before symmetry."], "measured": [{"quantity": "volume", "value": 11.01, "conditions": "at an unlisted temperature", "source": "Frank and Schubert, Acta Crystallographica B 27, 916, 1971; COD 2106046"}, {"quantity": "a", "value": 6.671, "conditions": "at an unlisted temperature", "source": "Frank and Schubert, Acta Crystallographica B 27, 916, 1971; COD 2106046"}, {"quantity": "c", "value": 12.288, "conditions": "at an unlisted temperature", "source": "Frank and Schubert, Acta Crystallographica B 27, 916, 1971; COD 2106046"}], "calculated": {"the local density approximation": [{"method": "LDA", "program": "our DFT code", "values": {"volume": 10.3, "a": 6.528, "c": 12.002}, "minus_measured": {"volume": -0.71, "a": -0.143, "c": -0.286}, "volume_above_measured_percent": -6.5, "magnetic_order": "none", "vCPU_hours": 2.8, "longest_run": "Our DFT code, LDA single point with band energies (43 atoms, 144 k-points, bands at 69 k-points): 4.9 min on 16 vCPUs (Intel Xeon)"}], "GGAs": [{"method": "AM05", "program": "VASP 6.6.1", "values": {"volume": 10.59, "a": 6.589, "c": 12.108}, "minus_measured": {"volume": -0.42, "a": -0.082, "c": -0.18}, "volume_above_measured_percent": -3.9, "magnetic_order": "none"}, {"method": "BLYP", "program": "our DFT code", "values": {"volume": 11.6, "a": 6.77, "c": 12.564}, "minus_measured": {"volume": 0.59, "a": 0.099, "c": 0.276}, "volume_above_measured_percent": 5.3, "magnetic_order": "none", "vCPU_hours": 2.4, "longest_run": "Our DFT code, BLYP single point with band energies (43 atoms, 144 k-points, bands at 69 k-points): 5.0 min on 16 vCPUs (Intel Xeon)"}, {"method": "PBE", "program": "our DFT code", "values": {"volume": 11.03, "a": 6.672, "c": 12.301}, "minus_measured": {"volume": 0.02, "a": 0.001, "c": 0.013}, "volume_above_measured_percent": 0.2, "magnetic_order": "none", "vCPU_hours": 1.3, "longest_run": "Our DFT code, PBE single point (43 atoms, 36 k-points, spin-polarised): 94 s on 4 vCPUs (Intel Xeon)"}, {"method": "PBEsol", "program": "our DFT code", "values": {"volume": 10.61, "a": 6.591, "c": 12.123}, "minus_measured": {"volume": -0.4, "a": -0.08, "c": -0.165}, "volume_above_measured_percent": -3.7, "magnetic_order": "none", "vCPU_hours": 1.4, "longest_run": "Our DFT code, PBEsol single point with band energies (43 atoms, 144 k-points, bands at 69 k-points): 92 s on 16 vCPUs (AMD EPYC)"}, {"method": "revPBE", "program": "our DFT code", "values": {"volume": 11.22, "a": 6.71, "c": 12.376}, "minus_measured": {"volume": 0.21, "a": 0.039, "c": 0.088}, "volume_above_measured_percent": 1.9, "magnetic_order": "none", "vCPU_hours": 5.4, "longest_run": "Our DFT code, revPBE relaxation (43 atoms, 108 k-points, 6 steps): 3.0 min on 16 vCPUs (Intel Xeon)"}, {"method": "RPBE", "program": "our DFT code", "values": {"volume": 11.3, "a": 6.724, "c": 12.406}, "minus_measured": {"volume": 0.29, "a": 0.053, "c": 0.118}, "volume_above_measured_percent": 2.6, "magnetic_order": "none", "vCPU_hours": 6.0, "longest_run": "Our DFT code, RPBE relaxation (43 atoms, 108 k-points, 6 steps): 3.2 min on 16 vCPUs (Intel Xeon)"}], "GGAs with dispersion forces": [{"method": "BEEF-vdW", "program": "VASP 6.6.1", "values": {"volume": 11.15, "a": 6.697, "c": 12.346}, "minus_measured": {"volume": 0.14, "a": 0.026, "c": 0.058}, "volume_above_measured_percent": 1.3, "magnetic_order": "none"}, {"method": "optB86b-vdW", "program": "VASP 6.6.1", "values": {"volume": 10.85, "a": 6.638, "c": 12.22}, "minus_measured": {"volume": -0.16, "a": -0.033, "c": -0.068}, "volume_above_measured_percent": -1.5, "magnetic_order": "none"}, {"method": "optB88-vdW", "program": "VASP 6.6.1", "values": {"volume": 11.05, "a": 6.676, "c": 12.314}, "minus_measured": {"volume": 0.04, "a": 0.005, "c": 0.026}, "volume_above_measured_percent": 0.4, "magnetic_order": "none"}, {"method": "PBE+D3", "program": "our DFT code", "values": {"volume": 10.64, "a": 6.597, "c": 12.139}, "minus_measured": {"volume": -0.37, "a": -0.074, "c": -0.149}, "volume_above_measured_percent": -3.4, "magnetic_order": "none", "vCPU_hours": 1.7, "longest_run": "Our DFT code, PBE+D3 relaxation (43 atoms, 108 k-points, 6 steps): 2.5 min on 16 vCPUs (Intel Xeon)"}, {"method": "rev-vdW-DF2", "program": "VASP 6.6.1", "values": {"volume": 10.88, "a": 6.645, "c": 12.235}, "minus_measured": {"volume": -0.13, "a": -0.026, "c": -0.053}, "volume_above_measured_percent": -1.2, "magnetic_order": "none"}, {"method": "revPBE+D3", "program": "our DFT code", "values": {"volume": 10.45, "a": 6.561, "c": 12.057}, "minus_measured": {"volume": -0.56, "a": -0.11, "c": -0.231}, "volume_above_measured_percent": -5.1, "magnetic_order": "none", "vCPU_hours": 1.7, "longest_run": "Our DFT code, revPBE+D3 single point with band energies (43 atoms, 144 k-points, bands at 69 k-points): 1.7 min on 16 vCPUs (Intel Xeon)"}, {"method": "rVV10", "program": "VASP 6.6.1", "values": {"volume": 11.17, "a": 6.701, "c": 12.35}, "minus_measured": {"volume": 0.16, "a": 0.03, "c": 0.062}, "volume_above_measured_percent": 1.4, "magnetic_order": "none"}, {"method": "vdW-DF-cx", "program": "VASP 6.6.1", "values": {"volume": 10.72, "a": 6.615, "c": 12.166}, "minus_measured": {"volume": -0.29, "a": -0.056, "c": -0.122}, "volume_above_measured_percent": -2.6, "magnetic_order": "none"}, {"method": "vdW-DF2", "program": "VASP 6.6.1", "values": {"volume": 11.86, "a": 6.823, "c": 12.646}, "minus_measured": {"volume": 0.85, "a": 0.152, "c": 0.358}, "volume_above_measured_percent": 7.7, "magnetic_order": "none"}, {"method": "vdW-DF3-opt2", "program": "VASP 6.6.1", "values": {"volume": 10.84, "a": 6.638, "c": 12.221}, "minus_measured": {"volume": -0.17, "a": -0.033, "c": -0.067}, "volume_above_measured_percent": -1.5, "magnetic_order": "none"}], "meta-GGAs": [{"method": "LAK", "program": "VASP 6.6.1", "values": {"volume": 11.07, "a": 6.674, "c": 12.34}, "minus_measured": {"volume": 0.06, "a": 0.003, "c": 0.052}, "volume_above_measured_percent": 0.5, "magnetic_order": "none"}, {"method": "MS2", "program": "VASP 6.6.1", "values": {"volume": 10.59, "a": 6.589, "c": 12.108}, "minus_measured": {"volume": -0.42, "a": -0.082, "c": -0.18}, "volume_above_measured_percent": -3.9, "magnetic_order": "none"}, {"method": "OFR2", "program": "VASP 6.6.1", "values": {"volume": 10.63, "a": 6.593, "c": 12.139}, "minus_measured": {"volume": -0.38, "a": -0.078, "c": -0.149}, "volume_above_measured_percent": -3.5, "magnetic_order": "none"}, {"method": "revTPSS", "program": "VASP 6.6.1", "values": {"volume": 10.54, "a": 6.581, "c": 12.082}, "minus_measured": {"volume": -0.47, "a": -0.09, "c": -0.206}, "volume_above_measured_percent": -4.3, "magnetic_order": "none"}, {"method": "r²SCAN", "program": "our DFT code", "values": {"volume": 10.65, "a": 6.596, "c": 12.156}, "minus_measured": {"volume": -0.36, "a": -0.075, "c": -0.132}, "volume_above_measured_percent": -3.3, "magnetic_order": "none", "vCPU_hours": 5.7, "longest_run": "Our DFT code, r²SCAN single point (86 atoms, 54 k-points, spin-polarised, light settings): 3.1 min on 16 vCPUs (AMD EPYC)"}, {"method": "r²SCAN", "program": "VASP 6.6.1", "values": {"volume": 10.64, "a": 6.593, "c": 12.152}, "minus_measured": {"volume": -0.37, "a": -0.078, "c": -0.136}, "volume_above_measured_percent": -3.4, "magnetic_order": "none"}, {"method": "r²SCAN+D3", "program": "our DFT code", "values": {"volume": 10.48, "a": 6.563, "c": 12.085}, "minus_measured": {"volume": -0.53, "a": -0.108, "c": -0.203}, "volume_above_measured_percent": -4.8, "magnetic_order": "none", "vCPU_hours": 6.7, "longest_run": "Our DFT code, r²SCAN+D3 single point (43 atoms, 81 k-points, spin-polarised, light settings): 2.6 min on 16 vCPUs (Intel Xeon)"}, {"method": "r²SCAN+D4", "program": "our DFT code", "values": {"volume": 10.55, "a": 6.576, "c": 12.112}, "minus_measured": {"volume": -0.46, "a": -0.095, "c": -0.176}, "volume_above_measured_percent": -4.2, "magnetic_order": "none", "vCPU_hours": 5.7, "longest_run": "Our DFT code, r²SCAN+D4 single point (86 atoms, 54 k-points, spin-polarised, light settings): 6.3 min on 16 vCPUs (Intel Xeon)"}, {"method": "r²SCAN+rVV10", "program": "our DFT code", "values": {"volume": 10.57, "a": 6.58, "c": 12.119}, "minus_measured": {"volume": -0.44, "a": -0.091, "c": -0.169}, "volume_above_measured_percent": -4.1, "magnetic_order": "none", "vCPU_hours": 6.4, "longest_run": "Our DFT code, r²SCAN+rVV10 single point (86 atoms, 54 k-points, spin-polarised, light settings): 3.1 min on 16 vCPUs (Intel Xeon)"}], "hybrid functionals": [{"method": "B3LYP", "program": "our DFT code", "values": {"volume": 11.1, "a": 6.656, "c": 12.439}, "minus_measured": {"volume": 0.09, "a": -0.015, "c": 0.151}, "volume_above_measured_percent": 0.8, "magnetic_order": "none", "vCPU_hours": 25, "longest_run": "Our DFT code, B3LYP single point (43 atoms, 18 k-points, spin-polarised): 13 min on 32 vCPUs (Intel Xeon)"}, {"method": "HSE06", "program": "our DFT code", "values": {"volume": 10.62, "a": 6.573, "c": 12.208}, "minus_measured": {"volume": -0.39, "a": -0.098, "c": -0.08}, "volume_above_measured_percent": -3.5, "magnetic_order": "none", "vCPU_hours": 23, "longest_run": "Our DFT code, HSE06 relaxation (43 atoms, 18 k-points, 5 steps): 20 min on 32 vCPUs (Intel Xeon)"}, {"method": "HSE06+D3", "program": "our DFT code", "values": {"volume": 10.18, "a": 6.487, "c": 12.015}, "minus_measured": {"volume": -0.83, "a": -0.184, "c": -0.273}, "volume_above_measured_percent": -7.6, "magnetic_order": "none", "vCPU_hours": 28, "longest_run": "Our DFT code, HSE06+D3 single point (43 atoms, 18 k-points, spin-polarised): 23 min on 32 vCPUs (Intel Xeon)"}, {"method": "HSEsol", "program": "our DFT code", "values": {"volume": 10.34, "a": 6.518, "c": 12.086}, "minus_measured": {"volume": -0.67, "a": -0.153, "c": -0.202}, "volume_above_measured_percent": -6.1, "magnetic_order": "none", "vCPU_hours": 27, "longest_run": "Our DFT code, HSEsol relaxation (43 atoms, 18 k-points, 5 steps): 21 min on 32 vCPUs (Intel Xeon)"}, {"method": "PBE0", "program": "our DFT code", "values": {"volume": 10.6, "a": 6.568, "c": 12.203}, "minus_measured": {"volume": -0.41, "a": -0.103, "c": -0.085}, "volume_above_measured_percent": -3.7, "magnetic_order": "none", "vCPU_hours": 27, "longest_run": "Our DFT code, PBE0 single point (43 atoms, 18 k-points, spin-polarised): 17 min on 32 vCPUs (AMD EPYC)"}, {"method": "r²SCAN0", "program": "our DFT code", "values": {"volume": 10.63, "a": 6.567, "c": 12.236}, "minus_measured": {"volume": -0.38, "a": -0.104, "c": -0.052}, "volume_above_measured_percent": -3.5, "magnetic_order": "ferrimagnetic", "vCPU_hours": 348, "longest_run": "Our DFT code, r²SCAN0 relaxation (43 atoms, 18 k-points, spin-polarised, 8 steps): 6.7 h on 32 vCPUs (Intel Xeon)"}, {"method": "r²SCANh", "program": "our DFT code", "values": {"volume": 10.53, "a": 6.559, "c": 12.15}, "minus_measured": {"volume": -0.48, "a": -0.112, "c": -0.138}, "volume_above_measured_percent": -4.4, "magnetic_order": "none", "vCPU_hours": 21, "longest_run": "Our DFT code, r²SCANh single point (43 atoms, 18 k-points, spin-polarised): 12 min on 32 vCPUs (Intel Xeon)"}]}, "without_a_value": [{"methods": ["SCAN in VASP"], "why": "Our set-up doesn't run it."}, {"methods": ["PBE+U in our DFT code"], "why": "Our set-up doesn't run it: PBE+U's Hubbard U and elements' energies were fitted to oxides, and don't hold in an alloy."}]}